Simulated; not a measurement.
{"formula": "Cs2In2(Te4O10)(TeO3)2", "space_group": "P-1", "property": "cell", "units": {"volume": "Å³ per atom", "a": "Å", "b": "Å", "c": "Å", "α": "degrees", "β": "degrees", "γ": "degrees"}, "notes": ["The measured volume is a single paper's, mostly at room temperature, and other papers' can differ from it by 1 or 2%.", "A calculated cell leaves out zero-point and thermal expansion, unless its method names them.", "The starting structure is a measured one from the Crystallography Open Database, with 26 atoms in the primitive cell.", "The measured cell has been carried to the calculated one's setting, which needn't be its paper's.", "A method without structure_from relaxed the crystal itself. Its time sums all of its runs on this crystal, with any search of magnetic orders. A method with structure_from starts from that ground state, whose runs its time leaves out, and so does one with relaxed_again_from, which then relaxes the crystal by its own method. Runs on elements and free atoms, which many crystals share, are mostly left out too. Machines differ, so like runs' times can differ severalfold. K-points are counted before symmetry."], "measured": [{"quantity": "volume", "value": 17.95, "conditions": "at 298 K", "source": "Bae et al., Inorganic Chemistry, 2014; COD 4341257"}, {"quantity": "a", "value": 5.808, "conditions": "at 298 K", "source": "Bae et al., Inorganic Chemistry, 2014; COD 4341257"}, {"quantity": "b", "value": 7.746, "conditions": "at 298 K", "source": "Bae et al., Inorganic Chemistry, 2014; COD 4341257"}, {"quantity": "c", "value": 11.288, "conditions": "at 298 K", "source": "Bae et al., Inorganic Chemistry, 2014; COD 4341257"}, {"quantity": "α", "value": 79.55, "conditions": "at 298 K", "source": "Bae et al., Inorganic Chemistry, 2014; COD 4341257"}, {"quantity": "β", "value": 89.42, "conditions": "at 298 K", "source": "Bae et al., Inorganic Chemistry, 2014; COD 4341257"}, {"quantity": "γ", "value": 69.38, "conditions": "at 298 K", "source": "Bae et al., Inorganic Chemistry, 2014; COD 4341257"}], "calculated": {"the local density approximation": [{"method": "LDA", "program": "our DFT code", "values": {"volume": 16.98, "a": 5.748, "b": 7.589, "c": 11.027, "α": 78.93, "β": 89.51, "γ": 69.63}, "minus_measured": {"volume": -0.97, "a": -0.06, "b": -0.157, "c": -0.261, "α": -0.62, "β": 0.09, "γ": 0.25}, "volume_above_measured_percent": -5.4, "vCPU_hours": 0.41, "longest_run": "Our DFT code, LDA single point with band energies (26 atoms, 24 k-points, bands at 88 k-points): 21 s on 16 vCPUs (Intel Xeon)"}], "GGAs": [{"method": "AM05", "program": "VASP 6.6.1", "values": {"volume": 18.72, "a": 5.824, "b": 7.98, "c": 11.247, "α": 78.26, "β": 89.9, "γ": 72.41}, "minus_measured": {"volume": 0.77, "a": 0.016, "b": 0.234, "c": -0.041, "α": -1.29, "β": 0.48, "γ": 3.03}, "volume_above_measured_percent": 4.3}, {"method": "BLYP", "program": "our DFT code", "values": {"volume": 20.5, "a": 5.972, "b": 8.207, "c": 11.66, "α": 79.47, "β": 89.65, "γ": 71.82}, "minus_measured": {"volume": 2.55, "a": 0.164, "b": 0.461, "c": 0.372, "α": -0.08, "β": 0.23, "γ": 2.44}, "volume_above_measured_percent": 14.2, "vCPU_hours": 0.43, "longest_run": "Our DFT code, BLYP relaxation (26 atoms, 24 k-points, 9 steps): 24 s on 16 vCPUs (Intel Xeon)"}, {"method": "PBE", "program": "VASP 6.6.1", "values": {"volume": 19.35, "a": 5.888, "b": 8.045, "c": 11.433, "α": 78.85, "β": 89.67, "γ": 71.5}, "minus_measured": {"volume": 1.4, "a": 0.08, "b": 0.299, "c": 0.145, "α": -0.7, "β": 0.25, "γ": 2.12}, "volume_above_measured_percent": 7.8}, {"method": "PBE", "program": "our DFT code", "values": {"volume": 19.35, "a": 5.891, "b": 8.042, "c": 11.437, "α": 78.92, "β": 89.68, "γ": 71.42}, "minus_measured": {"volume": 1.4, "a": 0.083, "b": 0.296, "c": 0.149, "α": -0.63, "β": 0.26, "γ": 2.04}, "volume_above_measured_percent": 7.8, "vCPU_hours": 0.44, "longest_run": "Our DFT code, PBE relaxation (26 atoms, 24 k-points, 10 steps): 23 s on 16 vCPUs (Intel Xeon)"}, {"method": "PBEsol", "program": "our DFT code", "values": {"volume": 17.98, "a": 5.807, "b": 7.794, "c": 11.18, "α": 78.61, "β": 89.7, "γ": 70.84}, "minus_measured": {"volume": 0.03, "a": -0.001, "b": 0.048, "c": -0.108, "α": -0.94, "β": 0.28, "γ": 1.46}, "volume_above_measured_percent": 0.2, "vCPU_hours": 0.43, "longest_run": "Our DFT code, PBEsol single point (26 atoms, 24 k-points, spin-polarised): 27 s on 16 vCPUs (Intel Xeon)"}, {"method": "PBEsol", "program": "VASP 6.6.1", "values": {"volume": 17.98, "a": 5.806, "b": 7.799, "c": 11.172, "α": 78.56, "β": 89.7, "γ": 70.9}, "minus_measured": {"volume": 0.03, "a": -0.002, "b": 0.053, "c": -0.116, "α": -0.99, "β": 0.28, "γ": 1.52}, "volume_above_measured_percent": 0.2}, {"method": "revPBE", "program": "our DFT code", "values": {"volume": 20.83, "a": 5.942, "b": 8.368, "c": 11.612, "α": 78.68, "β": 89.91, "γ": 73.39}, "minus_measured": {"volume": 2.88, "a": 0.134, "b": 0.622, "c": 0.324, "α": -0.87, "β": 0.49, "γ": 4.01}, "volume_above_measured_percent": 16.1, "vCPU_hours": 0.44, "longest_run": "Our DFT code, revPBE single point (26 atoms, 80 k-points): 24 s on 16 vCPUs (Intel Xeon)"}, {"method": "RPBE", "program": "our DFT code", "values": {"volume": 21.21, "a": 5.96, "b": 8.439, "c": 11.673, "α": 78.79, "β": 89.9, "γ": 73.54}, "minus_measured": {"volume": 3.26, "a": 0.152, "b": 0.693, "c": 0.385, "α": -0.76, "β": 0.48, "γ": 4.16}, "volume_above_measured_percent": 18.2, "vCPU_hours": 0.44, "longest_run": "Our DFT code, RPBE single point with band energies (26 atoms, 24 k-points, bands at 85 k-points): 16 s on 16 vCPUs (AMD EPYC)"}], "GGAs with dispersion forces": [{"method": "BEEF-vdW", "program": "VASP 6.6.1", "values": {"volume": 19.5, "a": 5.913, "b": 8.046, "c": 11.519, "α": 79.46, "β": 89.49, "γ": 70.45}, "minus_measured": {"volume": 1.55, "a": 0.105, "b": 0.3, "c": 0.231, "α": -0.09, "β": 0.07, "γ": 1.07}, "volume_above_measured_percent": 8.6}, {"method": "optB86b-vdW", "program": "VASP 6.6.1", "values": {"volume": 17.89, "a": 5.831, "b": 7.747, "c": 11.247, "α": 79.55, "β": 89.38, "γ": 68.87}, "minus_measured": {"volume": -0.06, "a": 0.023, "b": 0.001, "c": -0.041, "α": 0.0, "β": -0.04, "γ": -0.51}, "volume_above_measured_percent": -0.3}, {"method": "optB88-vdW", "program": "VASP 6.6.1", "values": {"volume": 18.13, "a": 5.855, "b": 7.768, "c": 11.315, "α": 79.83, "β": 89.34, "γ": 68.73}, "minus_measured": {"volume": 0.18, "a": 0.047, "b": 0.022, "c": 0.027, "α": 0.28, "β": -0.08, "γ": -0.65}, "volume_above_measured_percent": 1.0}, {"method": "PBE+D3", "program": "our DFT code", "values": {"volume": 18.22, "a": 5.849, "b": 7.809, "c": 11.297, "α": 79.29, "β": 89.52, "γ": 69.39}, "minus_measured": {"volume": 0.27, "a": 0.041, "b": 0.063, "c": 0.009, "α": -0.26, "β": 0.1, "γ": 0.01}, "volume_above_measured_percent": 1.5, "vCPU_hours": 0.33, "longest_run": "Our DFT code, PBE+D3 single point (26 atoms, 100 k-points): 15 s on 16 vCPUs (AMD EPYC)"}, {"method": "rev-vdW-DF2", "program": "VASP 6.6.1", "values": {"volume": 18.04, "a": 5.842, "b": 7.767, "c": 11.274, "α": 79.55, "β": 89.37, "γ": 69.03}, "minus_measured": {"volume": 0.09, "a": 0.034, "b": 0.021, "c": -0.014, "α": 0.0, "β": -0.05, "γ": -0.35}, "volume_above_measured_percent": 0.5}, {"method": "revPBE+D3", "program": "our DFT code", "values": {"volume": 18.31, "a": 5.856, "b": 7.843, "c": 11.309, "α": 79.16, "β": 89.55, "γ": 69.2}, "minus_measured": {"volume": 0.36, "a": 0.048, "b": 0.097, "c": 0.021, "α": -0.39, "β": 0.13, "γ": -0.18}, "volume_above_measured_percent": 2.0, "vCPU_hours": 0.41, "longest_run": "Our DFT code, revPBE+D3 single point with band energies (26 atoms, 24 k-points, bands at 87 k-points): 20 s on 16 vCPUs (Intel Xeon)"}, {"method": "rVV10", "program": "VASP 6.6.1", "values": {"volume": 18.33, "a": 5.894, "b": 7.778, "c": 11.388, "α": 80.13, "β": 89.33, "γ": 68.17}, "minus_measured": {"volume": 0.38, "a": 0.086, "b": 0.032, "c": 0.1, "α": 0.58, "β": -0.09, "γ": -1.21}, "volume_above_measured_percent": 2.1}, {"method": "vdW-DF-cx", "program": "VASP 6.6.1", "values": {"volume": 17.82, "a": 5.813, "b": 7.759, "c": 11.193, "α": 79.13, "β": 89.47, "γ": 69.46}, "minus_measured": {"volume": -0.13, "a": 0.005, "b": 0.013, "c": -0.095, "α": -0.42, "β": 0.05, "γ": 0.08}, "volume_above_measured_percent": -0.7}, {"method": "vdW-DF2", "program": "VASP 6.6.1", "values": {"volume": 19.5, "a": 5.983, "b": 7.95, "c": 11.646, "α": 80.43, "β": 89.31, "γ": 68.35}, "minus_measured": {"volume": 1.55, "a": 0.175, "b": 0.204, "c": 0.358, "α": 0.88, "β": -0.11, "γ": -1.03}, "volume_above_measured_percent": 8.6}, {"method": "vdW-DF3-opt2", "program": "VASP 6.6.1", "values": {"volume": 17.85, "a": 5.831, "b": 7.733, "c": 11.24, "α": 79.55, "β": 89.35, "γ": 68.88}, "minus_measured": {"volume": -0.1, "a": 0.023, "b": -0.013, "c": -0.048, "α": 0.0, "β": -0.07, "γ": -0.5}, "volume_above_measured_percent": -0.5}], "meta-GGAs": [{"method": "LAK", "program": "VASP 6.6.1", "values": {"volume": 18.73, "a": 5.882, "b": 7.838, "c": 11.472, "α": 79.92, "β": 89.34, "γ": 69.46}, "minus_measured": {"volume": 0.78, "a": 0.074, "b": 0.092, "c": 0.184, "α": 0.37, "β": -0.08, "γ": 0.08}, "volume_above_measured_percent": 4.3}, {"method": "MS2", "program": "VASP 6.6.1", "values": {"volume": 18.45, "a": 5.808, "b": 7.919, "c": 11.262, "α": 78.39, "β": 89.62, "γ": 71.3}, "minus_measured": {"volume": 0.5, "a": 0.0, "b": 0.173, "c": -0.026, "α": -1.16, "β": 0.2, "γ": 1.92}, "volume_above_measured_percent": 2.8}, {"method": "revTPSS", "program": "VASP 6.6.1", "values": {"volume": 18.68, "a": 5.84, "b": 7.962, "c": 11.253, "α": 77.93, "β": 89.76, "γ": 72}, "minus_measured": {"volume": 0.73, "a": 0.032, "b": 0.216, "c": -0.035, "α": -1.62, "β": 0.34, "γ": 2.62}, "volume_above_measured_percent": 4.1}, {"method": "r²SCAN", "program": "our DFT code", "values": {"volume": 18.42, "a": 5.831, "b": 7.849, "c": 11.349, "α": 79.27, "β": 89.44, "γ": 70.03}, "minus_measured": {"volume": 0.47, "a": 0.023, "b": 0.103, "c": 0.061, "α": -0.28, "β": 0.02, "γ": 0.65}, "volume_above_measured_percent": 2.6, "vCPU_hours": 0.43, "longest_run": "Our DFT code, r²SCAN single point with band energies (26 atoms, 24 k-points, bands at 111 k-points): 26 s on 16 vCPUs (Intel Xeon)"}, {"method": "r²SCAN", "program": "VASP 6.6.1", "values": {"volume": 18.39, "a": 5.825, "b": 7.85, "c": 11.344, "α": 79.25, "β": 89.46, "γ": 70.06}, "minus_measured": {"volume": 0.44, "a": 0.017, "b": 0.104, "c": 0.056, "α": -0.3, "β": 0.04, "γ": 0.68}, "volume_above_measured_percent": 2.5}, {"method": "r²SCAN+D3", "program": "our DFT code", "values": {"volume": 17.95, "a": 5.811, "b": 7.745, "c": 11.299, "α": 79.53, "β": 89.38, "γ": 69.22}, "minus_measured": {"volume": 0.0, "a": 0.003, "b": -0.001, "c": 0.011, "α": -0.02, "β": -0.04, "γ": -0.16}, "volume_above_measured_percent": 0.0, "vCPU_hours": 0.5, "longest_run": "Our DFT code, r²SCAN+D3 single point with band energies (26 atoms, 24 k-points, bands at 88 k-points): 32 s on 16 vCPUs (Intel Xeon)"}, {"method": "r²SCAN+D4", "program": "our DFT code", "values": {"volume": 18.02, "a": 5.813, "b": 7.763, "c": 11.304, "α": 79.49, "β": 89.39, "γ": 69.38}, "minus_measured": {"volume": 0.07, "a": 0.005, "b": 0.017, "c": 0.016, "α": -0.06, "β": -0.03, "γ": 0.0}, "volume_above_measured_percent": 0.4, "vCPU_hours": 0.52, "longest_run": "Our DFT code, r²SCAN+D4 single point with band energies (26 atoms, 24 k-points, bands at 88 k-points): 31 s on 16 vCPUs (Intel Xeon)"}, {"method": "r²SCAN+rVV10", "program": "our DFT code", "values": {"volume": 17.79, "a": 5.806, "b": 7.705, "c": 11.281, "α": 79.61, "β": 89.35, "γ": 68.94}, "minus_measured": {"volume": -0.16, "a": -0.002, "b": -0.041, "c": -0.007, "α": 0.06, "β": -0.07, "γ": -0.44}, "volume_above_measured_percent": -0.9, "vCPU_hours": 0.47, "longest_run": "Our DFT code, r²SCAN+rVV10 relaxation (26 atoms, 24 k-points, 8 steps): 21 s on 16 vCPUs (Intel Xeon)"}, {"method": "SCAN", "program": "VASP 6.6.1", "values": {"volume": 18.19, "a": 5.821, "b": 7.793, "c": 11.332, "α": 79.29, "β": 89.42, "γ": 69.72}, "minus_measured": {"volume": 0.24, "a": 0.013, "b": 0.047, "c": 0.044, "α": -0.26, "β": 0.0, "γ": 0.34}, "volume_above_measured_percent": 1.4}], "hybrid functionals": [{"method": "B3LYP", "program": "our DFT code", "values": {"volume": 19.74, "a": 5.904, "b": 8.093, "c": 11.512, "α": 79.32, "β": 89.65, "γ": 71.99}, "minus_measured": {"volume": 1.79, "a": 0.096, "b": 0.347, "c": 0.224, "α": -0.23, "β": 0.23, "γ": 2.61}, "volume_above_measured_percent": 10.0, "vCPU_hours": 1.3, "longest_run": "Our DFT code, B3LYP relaxation (26 atoms, 8 k-points, 9 steps): 2.3 min on 16 vCPUs (Intel Xeon)"}, {"method": "HSE06", "program": "our DFT code", "values": {"volume": 18.91, "a": 5.836, "b": 7.986, "c": 11.342, "α": 78.62, "β": 89.71, "γ": 71.92}, "minus_measured": {"volume": 0.96, "a": 0.028, "b": 0.24, "c": 0.054, "α": -0.93, "β": 0.29, "γ": 2.54}, "volume_above_measured_percent": 5.4, "vCPU_hours": 1.1, "longest_run": "Our DFT code, HSE06 relaxation (26 atoms, 8 k-points, 10 steps): 78 s on 16 vCPUs (AMD EPYC)"}, {"method": "HSE06+D3", "program": "our DFT code", "values": {"volume": 17.58, "a": 5.78, "b": 7.699, "c": 11.189, "α": 79.19, "β": 89.48, "γ": 69.41}, "minus_measured": {"volume": -0.37, "a": -0.028, "b": -0.047, "c": -0.099, "α": -0.36, "β": 0.06, "γ": 0.03}, "volume_above_measured_percent": -2.1, "vCPU_hours": 1.1, "longest_run": "Our DFT code, HSE06+D3 relaxation (26 atoms, 8 k-points, 8 steps): 65 s on 16 vCPUs (AMD EPYC)"}, {"method": "HSEsol", "program": "our DFT code", "values": {"volume": 17.94, "a": 5.779, "b": 7.794, "c": 11.173, "α": 78.41, "β": 89.65, "γ": 71.47}, "minus_measured": {"volume": -0.01, "a": -0.029, "b": 0.048, "c": -0.115, "α": -1.14, "β": 0.23, "γ": 2.09}, "volume_above_measured_percent": 0.0, "vCPU_hours": 6.5, "longest_run": "Our DFT code, HSEsol relaxation (26 atoms, 8 k-points, 10 steps): 18 min on 16 vCPUs (Intel Xeon)"}, {"method": "PBE0", "program": "our DFT code", "values": {"volume": 18.87, "a": 5.834, "b": 7.976, "c": 11.334, "α": 78.6, "β": 89.71, "γ": 71.92}, "minus_measured": {"volume": 0.92, "a": 0.026, "b": 0.23, "c": 0.046, "α": -0.95, "β": 0.29, "γ": 2.54}, "volume_above_measured_percent": 5.1, "vCPU_hours": 1.1, "longest_run": "Our DFT code, PBE0 relaxation (26 atoms, 8 k-points, 10 steps): 88 s on 16 vCPUs (AMD EPYC)"}, {"method": "r²SCAN0", "program": "our DFT code", "values": {"volume": 18.25, "a": 5.808, "b": 7.824, "c": 11.295, "α": 79.08, "β": 89.51, "γ": 70.55}, "minus_measured": {"volume": 0.3, "a": 0.0, "b": 0.078, "c": 0.007, "α": -0.47, "β": 0.09, "γ": 1.17}, "volume_above_measured_percent": 1.7, "vCPU_hours": 1.2, "longest_run": "Our DFT code, r²SCAN0 relaxation (26 atoms, 8 k-points, 7 steps): 1.7 min on 16 vCPUs (Intel Xeon)"}, {"method": "r²SCANh", "program": "our DFT code", "values": {"volume": 18.35, "a": 5.821, "b": 7.84, "c": 11.33, "α": 79.2, "β": 89.47, "γ": 70.24}, "minus_measured": {"volume": 0.4, "a": 0.013, "b": 0.094, "c": 0.042, "α": -0.35, "β": 0.05, "γ": 0.86}, "volume_above_measured_percent": 2.3, "vCPU_hours": 0.94, "longest_run": "Our DFT code, r²SCANh relaxation (26 atoms, 8 k-points, 7 steps): 61 s on 16 vCPUs (AMD EPYC)"}]}, "without_a_value": [{"methods": ["HSE06 in VASP"], "why": "It gave no result. The electrons did not reach self-consistency."}, {"methods": ["r²SCAN in ABINIT"]}, {"methods": ["r²SCAN-L in VASP"], "why": "Our set-up doesn't run it."}, {"methods": ["OFR2 in VASP"], "why": "Our set-up doesn't run it."}]}